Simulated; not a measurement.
{"formula": "KNO3", "space_group": "Pnma", "property": "permittivity and refractive index", "units": {}, "notes": ["A static permittivity can change greatly with temperature where a phonon is soft.", "The starting structure is a measured one from the Crystallography Open Database, with 20 atoms in the primitive cell.", "A method without structure_from relaxed the crystal itself. Its time sums all of its runs on this crystal, with any search of magnetic orders. A method with structure_from starts from that ground state, whose runs its time leaves out, and so does one with relaxed_again_from, which then relaxes the crystal by its own method. Runs on elements and free atoms, which many crystals share, are mostly left out too. Machines differ, so like runs' times can differ severalfold. K-points are counted before symmetry."], "notes_on_several_methods": [{"methods": ["B3LYP", "HSE06", "HSE06+D3", "HSEsol", "PBE0", "r²SCAN0", "r²SCANh"], "note": "The force constants come from a coarser k-mesh than usual, and are corrected by the change that r²SCAN shows between the two."}], "measured": [{"quantity": "static permittivity", "value": 4.37, "conditions": "at 293 K", "source": "quoted by Young and Frederikse, Journal of Physical and Chemical Reference Data, 1973"}], "calculated": {"the local density approximation": [{"method": "LDA", "program": "our DFT code", "structure_from": "LDA", "calculation": "the dielectric response", "values": {"static permittivity": 4.23}, "details": {"static permittivity": "a mean over directions, with 3.73 along a, 4.51 along b and 4.44 along c of the calculated Pnma cell"}, "minus_measured": {"static permittivity": -0.14}, "vCPU_hours": 0.11, "longest_run": "Our DFT code, LDA DFPT Γ-point phonons, permittivity and Born charges with their ground state (20 atoms, 75 k-points, 75-point k-mesh for the density and further k-points of its own for the field's response): 25 s on 16 vCPUs (Intel Xeon)"}], "GGAs": [{"method": "BLYP", "program": "our DFT code", "structure_from": "BLYP", "calculation": "the dielectric response", "values": {"static permittivity": 5.12}, "details": {"static permittivity": "a mean over directions, with 4.87 along a, 5.36 along b and 5.13 along c of the calculated Pnma cell"}, "minus_measured": {"static permittivity": 0.75}, "vCPU_hours": 0.23, "longest_run": "Our DFT code, BLYP DFPT Γ-point phonons, permittivity and Born charges with their ground state (20 atoms, 54 k-points, 54-point k-mesh for the density and further k-points of its own for the field's response): 52 s on 16 vCPUs (Intel Xeon)"}, {"method": "PBE", "program": "our DFT code", "structure_from": "PBE", "calculation": "the dielectric response", "values": {"static permittivity": 4.96}, "details": {"static permittivity": "a mean over directions, with 4.7 along a, 5.17 along b and 5.01 along c of the calculated Pnma cell"}, "minus_measured": {"static permittivity": 0.59}, "vCPU_hours": 0.71, "longest_run": "Our DFT code, PBE DFPT Γ-point phonons, permittivity and Born charges with their ground state (20 atoms, 36 k-points): 2.6 min on 16 vCPUs (Intel Xeon)"}, {"method": "PBEsol", "program": "our DFT code", "structure_from": "PBEsol", "calculation": "the dielectric response", "values": {"static permittivity": 4.77}, "details": {"static permittivity": "a mean over directions, with 4.45 along a, 4.99 along b and 4.88 along c of the calculated Pnma cell"}, "minus_measured": {"static permittivity": 0.4}, "vCPU_hours": 0.27, "longest_run": "Our DFT code, PBEsol DFPT Γ-point phonons, permittivity and Born charges with their ground state (20 atoms, 48 k-points, further k-points of its own for the field's response): 61 s on 16 vCPUs (Intel Xeon)"}, {"method": "revPBE", "program": "our DFT code", "structure_from": "revPBE", "calculation": "the dielectric response", "values": {"static permittivity": 5.99}, "details": {"static permittivity": "a mean over directions, with 6.49 along a, 5.85 along b and 5.63 along c of the calculated Pnma cell"}, "minus_measured": {"static permittivity": 1.62}, "vCPU_hours": 0.1, "longest_run": "Our DFT code, revPBE DFPT Γ-point phonons, permittivity and Born charges with their ground state (20 atoms, 24 k-points, further k-points of its own for the field's response): 23 s on 16 vCPUs (AMD EPYC)"}, {"method": "RPBE", "program": "our DFT code", "structure_from": "RPBE", "calculation": "the dielectric response", "values": {"static permittivity": 5.73}, "details": {"static permittivity": "a mean over directions, with 6.04 along a, 5.67 along b and 5.47 along c of the calculated Pnma cell"}, "minus_measured": {"static permittivity": 1.36}, "vCPU_hours": 0.24, "longest_run": "Our DFT code, RPBE DFPT Γ-point phonons, permittivity and Born charges with their ground state (20 atoms, 24 k-points, further k-points of its own for the field's response): 54 s on 16 vCPUs (Intel Xeon)"}], "GGAs with dispersion forces": [{"method": "PBE+D3", "program": "our DFT code", "structure_from": "PBE+D3", "calculation": "the dielectric response", "values": {"static permittivity": 4.49}, "details": {"static permittivity": "a mean over directions, with 4.11 along a, 4.73 along b and 4.62 along c of the calculated Pnma cell"}, "minus_measured": {"static permittivity": 0.12}, "vCPU_hours": 0.37, "longest_run": "Our DFT code, PBE+D3 DFPT Γ-point phonons, permittivity and Born charges with their ground state (20 atoms, 48 k-points, 192-point k-mesh for the field's response in a reduced basis): 84 s on 16 vCPUs (AMD EPYC)"}, {"method": "revPBE+D3", "program": "our DFT code", "structure_from": "revPBE+D3", "calculation": "the dielectric response", "values": {"static permittivity": 4.61}, "details": {"static permittivity": "a mean over directions, with 4.32 along a, 4.8 along b and 4.7 along c of the calculated Pnma cell"}, "minus_measured": {"static permittivity": 0.24}, "vCPU_hours": 0.15, "longest_run": "Our DFT code, revPBE+D3 DFPT Γ-point phonons, permittivity and Born charges with their ground state (20 atoms, 36 k-points, 36-point k-mesh for the density and further k-points of its own for the field's response): 34 s on 16 vCPUs (AMD EPYC)"}], "meta-GGAs": [{"method": "r²SCAN", "program": "our DFT code", "structure_from": "r²SCAN", "calculation": "the dielectric response", "values": {"static permittivity": 4.2}, "details": {"static permittivity": "a mean over directions, with 3.83 along a, 4.42 along b and 4.35 along c of the calculated Pnma cell"}, "minus_measured": {"static permittivity": -0.17}, "vCPU_hours": 0.14, "longest_run": "Our DFT code, r²SCAN DFPT Γ-point phonons, permittivity and Born charges with their ground state (20 atoms, 36 k-points, further k-points of its own for the field's response): 32 s on 16 vCPUs (Intel Xeon)"}, {"method": "r²SCAN", "program": "VASP 6.6.1", "structure_from": "r²SCAN", "calculation": "the dielectric response", "notes": ["VASP calculated the response to a field from finite fields, and the vibrations at Γ from displacements in r²SCAN, for the crystal as our DFT code relaxed it."], "values": {"static permittivity": 4.18}, "details": {"static permittivity": "a mean over directions, with 3.71 along a, 4.46 along b and 4.38 along c of the calculated Pnma cell"}, "minus_measured": {"static permittivity": -0.19}}, {"method": "r²SCAN+D3", "program": "our DFT code", "structure_from": "r²SCAN+D3", "calculation": "the dielectric response", "values": {"static permittivity": 4.08}, "details": {"static permittivity": "a mean over directions, with 3.7 along a, 4.29 along b and 4.24 along c of the calculated Pnma cell"}, "minus_measured": {"static permittivity": -0.29}, "vCPU_hours": 0.12, "longest_run": "Our DFT code, r²SCAN+D3 DFPT Γ-point phonons, permittivity and Born charges with their ground state (20 atoms, 36 k-points, further k-points of its own for the field's response): 28 s on 16 vCPUs (Intel Xeon)"}, {"method": "r²SCAN+D4", "program": "our DFT code", "structure_from": "r²SCAN+D4", "calculation": "the dielectric response", "values": {"static permittivity": 4.11}, "details": {"static permittivity": "a mean over directions, with 3.73 along a, 4.33 along b and 4.27 along c of the calculated Pnma cell"}, "minus_measured": {"static permittivity": -0.26}, "vCPU_hours": 0.26, "longest_run": "Our DFT code, r²SCAN+D4 finite-difference Γ-point phonons with their ground state (20 atoms, 36 k-points): 41 s on 16 vCPUs (AMD EPYC)"}, {"method": "r²SCAN+rVV10", "program": "our DFT code", "structure_from": "r²SCAN+rVV10", "calculation": "the dielectric response", "values": {"static permittivity": 4.02}, "details": {"static permittivity": "a mean over directions, with 3.66 along a, 4.23 along b and 4.18 along c of the calculated Pnma cell"}, "minus_measured": {"static permittivity": -0.35}, "vCPU_hours": 0.38, "longest_run": "Our DFT code, r²SCAN+rVV10 finite-difference Γ-point phonons with their ground state (20 atoms, 36 k-points): 77 s on 16 vCPUs (AMD EPYC)"}], "hybrid functionals": [{"method": "B3LYP", "program": "our DFT code", "structure_from": "B3LYP", "calculation": "the dielectric response", "values": {"static permittivity": 4.71}, "details": {"static permittivity": "a mean over directions, with 4.43 along a, 4.93 along b and 4.77 along c of the calculated Pnma cell"}, "minus_measured": {"static permittivity": 0.34}, "vCPU_hours": 7.0, "longest_run": "Our DFT code, B3LYP DFPT Γ-point phonons with their ground state (20 atoms, 12 k-points): 19 min on 16 vCPUs (AMD EPYC)"}, {"method": "HSE06", "program": "our DFT code", "structure_from": "HSE06", "calculation": "the dielectric response", "values": {"static permittivity": 4.64}, "details": {"static permittivity": "a mean over directions, with 4.39 along a, 4.83 along b and 4.7 along c of the calculated Pnma cell"}, "minus_measured": {"static permittivity": 0.27}, "vCPU_hours": 3.0, "longest_run": "Our DFT code, HSE06 DFPT permittivity and Born charges with their ground state (20 atoms, 8 k-points): 6.6 min on 16 vCPUs (Intel Xeon)"}, {"method": "HSE06+D3", "program": "our DFT code", "structure_from": "HSE06+D3", "calculation": "the dielectric response", "values": {"static permittivity": 4.19}, "details": {"static permittivity": "a mean over directions, with 3.86 along a, 4.4 along b and 4.31 along c of the calculated Pnma cell"}, "minus_measured": {"static permittivity": -0.18}, "vCPU_hours": 2.3, "longest_run": "Our DFT code, HSE06+D3 DFPT Γ-point phonons with their ground state (20 atoms, 18 k-points): 5.3 min on 16 vCPUs (Intel Xeon)"}, {"method": "HSEsol", "program": "our DFT code", "structure_from": "HSEsol", "calculation": "the dielectric response", "values": {"static permittivity": 4.52}, "details": {"static permittivity": "a mean over directions, with 4.2 along a, 4.73 along b and 4.62 along c of the calculated Pnma cell"}, "minus_measured": {"static permittivity": 0.15}, "vCPU_hours": 5.0, "longest_run": "Our DFT code, HSEsol DFPT Γ-point phonons with their ground state (20 atoms, 18 k-points): 15 min on 16 vCPUs (Intel Xeon)"}, {"method": "PBE0", "program": "our DFT code", "structure_from": "PBE0", "calculation": "the dielectric response", "values": {"static permittivity": 4.67}, "details": {"static permittivity": "a mean over directions, with 4.43 along a, 4.85 along b and 4.72 along c of the calculated Pnma cell"}, "minus_measured": {"static permittivity": 0.3}, "vCPU_hours": 3.5, "longest_run": "Our DFT code, PBE0 DFPT Γ-point phonons with their ground state (20 atoms, 12 k-points): 8.9 min on 16 vCPUs (AMD EPYC)"}, {"method": "r²SCAN0", "program": "our DFT code", "structure_from": "r²SCAN0", "calculation": "the dielectric response", "values": {"static permittivity": 4.14}, "details": {"static permittivity": "a mean over directions, with 3.79 along a, 4.34 along b and 4.27 along c of the calculated Pnma cell"}, "minus_measured": {"static permittivity": -0.23}, "vCPU_hours": 5.0, "longest_run": "Our DFT code, r²SCAN0 DFPT Γ-point phonons with their ground state (20 atoms, 18 k-points): 12 min on 16 vCPUs (AMD EPYC)"}, {"method": "r²SCANh", "program": "our DFT code", "structure_from": "r²SCANh", "calculation": "the dielectric response", "values": {"static permittivity": 4.18}, "details": {"static permittivity": "a mean over directions, with 3.85 along a, 4.37 along b and 4.31 along c of the calculated Pnma cell"}, "minus_measured": {"static permittivity": -0.19}, "vCPU_hours": 7.2, "longest_run": "Our DFT code, r²SCANh DFPT Γ-point phonons with their ground state (20 atoms, 18 k-points): 24 min on 16 vCPUs (Intel Xeon)"}]}}